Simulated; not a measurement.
{"formula": "Ti2O3", "space_group": "R-3c", "property": "cell", "units": {"volume": "Å³ per atom", "a": "Å", "c": "Å"}, "notes": ["The measured volume is a single paper's, mostly at room temperature, and other papers' can differ from it by 1 or 2%.", "A calculated cell leaves out zero-point and thermal expansion, unless its method names them.", "The starting structure is a measured one from the Crystallography Open Database, with 10 atoms in the primitive cell.", "The ground states with a U are in r²SCAN+U (U = 1.4 eV on Ti).", "Each ground state has the lowest of a few collinear magnetic orders, which needn't be the real crystal's.", "A method without structure_from relaxed the crystal itself. Its time sums all of its runs on this crystal, with any search of magnetic orders. A method with structure_from starts from that ground state, whose runs its time leaves out, and so does one with relaxed_again_from, which then relaxes the crystal by its own method. Runs on elements and free atoms, which many crystals share, are mostly left out too. Machines differ, so like runs' times can differ severalfold. K-points are counted before symmetry."], "measured": [{"quantity": "volume", "value": 10.44, "conditions": "at an unlisted temperature", "source": "Zeitschrift für Kristallographie 117, 235, 1962; COD 9008082"}, {"quantity": "a", "value": 5.149, "conditions": "at an unlisted temperature", "source": "Zeitschrift für Kristallographie 117, 235, 1962; COD 9008082"}, {"quantity": "c", "value": 13.642, "conditions": "at an unlisted temperature", "source": "Zeitschrift für Kristallographie 117, 235, 1962; COD 9008082"}], "calculated": {"learned potentials": [{"method": "MACE-MPA-0 (a learned potential that was trained on PBE), at its own relaxed structure and not DFT's", "program": "UPET 0.3.1; MACE 0.3.16; ASE 3.30", "calculation": "a look by learned potentials", "values": {"volume": 10.56}, "minus_measured": {"volume": 0.12}, "vCPU_hours": 1.1, "longest_run": "The learned potentials MACE-MPA-0, PET-MAD, PET-OMat and PET-OMATPES, relaxation in each (49 atoms): 60 s on 4 vCPUs (AMD EPYC)", "time_is_shared_with": ["PET-OMATPES", "PET-OMat"]}, {"method": "PET-OMat (a learned potential that was trained on PBE), at its own relaxed structure and not DFT's", "program": "UPET 0.3.1; MACE 0.3.16; ASE 3.30", "calculation": "a look by learned potentials", "values": {"volume": 10.59}, "minus_measured": {"volume": 0.15}, "vCPU_hours": 1.1, "longest_run": "The learned potentials MACE-MPA-0, PET-MAD, PET-OMat and PET-OMATPES, relaxation in each (49 atoms): 60 s on 4 vCPUs (AMD EPYC)", "time_is_shared_with": ["PET-OMATPES", "MACE-MPA-0"]}, {"method": "PET-OMATPES (a learned potential that was trained on r²SCAN), at its own relaxed structure and not DFT's", "program": "UPET 0.3.1; MACE 0.3.16; ASE 3.30", "calculation": "a look by learned potentials", "values": {"volume": 10.38}, "minus_measured": {"volume": -0.06}, "vCPU_hours": 1.1, "longest_run": "The learned potentials MACE-MPA-0, PET-MAD, PET-OMat and PET-OMATPES, relaxation in each (49 atoms): 60 s on 4 vCPUs (AMD EPYC)", "time_is_shared_with": ["PET-OMat", "MACE-MPA-0"]}], "the local density approximation": [{"method": "LDA", "program": "our DFT code", "values": {"volume": 9.9, "a": 4.994, "c": 13.755}, "minus_measured": {"volume": -0.54, "a": -0.155, "c": 0.113}, "volume_above_measured_percent": -5.2, "magnetic_order": "none", "vCPU_hours": 0.14, "longest_run": "Our DFT code, LDA single point (10 atoms, 6×6×6 k-mesh, spin-polarised, light settings): 18 s on 4 vCPUs (Intel Xeon)"}], "GGAs": [{"method": "AM05", "program": "VASP 6.6.1", "values": {"volume": 10.18, "a": 5.04, "c": 13.882}, "minus_measured": {"volume": -0.26, "a": -0.109, "c": 0.24}, "volume_above_measured_percent": -2.5, "magnetic_order": "none"}, {"method": "BLYP", "program": "our DFT code", "values": {"volume": 10.82, "a": 5.156, "c": 14.098}, "minus_measured": {"volume": 0.38, "a": 0.007, "c": 0.456}, "volume_above_measured_percent": 3.6, "magnetic_order": "none", "vCPU_hours": 0.14, "longest_run": "Our DFT code, BLYP relaxation (10 atoms, 432 k-points, 9 steps): 24 s on 4 vCPUs (AMD EPYC)"}, {"method": "PBE", "program": "VASP 6.6.1", "values": {"volume": 10.52, "a": 5.101, "c": 13.999}, "minus_measured": {"volume": 0.08, "a": -0.048, "c": 0.357}, "volume_above_measured_percent": 0.7, "magnetic_order": "none"}, {"method": "PBE", "program": "our DFT code", "values": {"volume": 10.52, "a": 5.103, "c": 13.992}, "minus_measured": {"volume": 0.08, "a": -0.046, "c": 0.35}, "volume_above_measured_percent": 0.8, "magnetic_order": "none", "vCPU_hours": 0.28, "longest_run": "Our DFT code, PBE single point (20 atoms, 108 k-points, spin-polarised, light settings): 46 s on 4 vCPUs (AMD EPYC)"}, {"method": "PBEsol", "program": "our DFT code", "values": {"volume": 10.17, "a": 5.041, "c": 13.866}, "minus_measured": {"volume": -0.27, "a": -0.108, "c": 0.224}, "volume_above_measured_percent": -2.6, "magnetic_order": "none", "vCPU_hours": 0.15, "longest_run": "Our DFT code, PBEsol relaxation (10 atoms, 432 k-points, 6 steps): 30 s on 4 vCPUs (AMD EPYC)"}, {"method": "PBEsol", "program": "VASP 6.6.1", "values": {"volume": 10.17, "a": 5.042, "c": 13.859}, "minus_measured": {"volume": -0.27, "a": -0.107, "c": 0.217}, "volume_above_measured_percent": -2.6, "magnetic_order": "none"}, {"method": "revPBE", "program": "our DFT code", "values": {"volume": 10.7, "a": 5.135, "c": 14.063}, "minus_measured": {"volume": 0.26, "a": -0.014, "c": 0.421}, "volume_above_measured_percent": 2.5, "magnetic_order": "none", "vCPU_hours": 0.16, "longest_run": "Our DFT code, revPBE single point (20 atoms, 100 k-points, spin-polarised, light settings): 24 s on 4 vCPUs (AMD EPYC)"}, {"method": "RPBE", "program": "our DFT code", "values": {"volume": 10.78, "a": 5.147, "c": 14.088}, "minus_measured": {"volume": 0.34, "a": -0.002, "c": 0.446}, "volume_above_measured_percent": 3.2, "magnetic_order": "none", "vCPU_hours": 0.19, "longest_run": "Our DFT code, RPBE relaxation (10 atoms, 432 k-points, 8 steps): 40 s on 4 vCPUs (AMD EPYC)"}], "GGAs with dispersion forces": [{"method": "BEEF-vdW", "program": "VASP 6.6.1", "values": {"volume": 10.61, "a": 5.128, "c": 13.977}, "minus_measured": {"volume": 0.17, "a": -0.021, "c": 0.335}, "volume_above_measured_percent": 1.6, "magnetic_order": "none"}, {"method": "optB86b-vdW", "program": "VASP 6.6.1", "values": {"volume": 10.33, "a": 5.077, "c": 13.884}, "minus_measured": {"volume": -0.11, "a": -0.072, "c": 0.242}, "volume_above_measured_percent": -1.1, "magnetic_order": "none"}, {"method": "optB88-vdW", "program": "VASP 6.6.1", "values": {"volume": 10.43, "a": 5.095, "c": 13.915}, "minus_measured": {"volume": -0.01, "a": -0.054, "c": 0.273}, "volume_above_measured_percent": -0.1, "magnetic_order": "none"}, {"method": "PBE+D3", "program": "our DFT code", "values": {"volume": 10.29, "a": 5.068, "c": 13.881}, "minus_measured": {"volume": -0.15, "a": -0.081, "c": 0.239}, "volume_above_measured_percent": -1.4, "magnetic_order": "none", "vCPU_hours": 0.27, "longest_run": "Our DFT code, PBE+D3 single point (20 atoms, 108 k-points, spin-polarised, light settings): 42 s on 4 vCPUs (AMD EPYC)"}, {"method": "rev-vdW-DF2", "program": "VASP 6.6.1", "values": {"volume": 10.35, "a": 5.08, "c": 13.894}, "minus_measured": {"volume": -0.09, "a": -0.069, "c": 0.252}, "volume_above_measured_percent": -0.9, "magnetic_order": "none"}, {"method": "revPBE+D3", "program": "our DFT code", "values": {"volume": 10.25, "a": 5.065, "c": 13.839}, "minus_measured": {"volume": -0.19, "a": -0.084, "c": 0.197}, "volume_above_measured_percent": -1.9, "magnetic_order": "none", "vCPU_hours": 0.19, "longest_run": "Our DFT code, revPBE+D3 single point (20 atoms, 108 k-points, spin-polarised, light settings): 28 s on 4 vCPUs (Intel Xeon)"}, {"method": "rVV10", "program": "VASP 6.6.1", "values": {"volume": 10.65, "a": 5.129, "c": 14.022}, "minus_measured": {"volume": 0.21, "a": -0.02, "c": 0.38}, "volume_above_measured_percent": 2.0, "magnetic_order": "none"}, {"method": "vdW-DF-cx", "program": "VASP 6.6.1", "values": {"volume": 10.24, "a": 5.059, "c": 13.852}, "minus_measured": {"volume": -0.2, "a": -0.09, "c": 0.21}, "volume_above_measured_percent": -2.0, "magnetic_order": "none"}, {"method": "vdW-DF2", "program": "VASP 6.6.1", "values": {"volume": 11.02, "a": 5.199, "c": 14.125}, "minus_measured": {"volume": 0.58, "a": 0.05, "c": 0.483}, "volume_above_measured_percent": 5.5, "magnetic_order": "none"}, {"method": "vdW-DF3-opt2", "program": "VASP 6.6.1", "values": {"volume": 10.31, "a": 5.073, "c": 13.878}, "minus_measured": {"volume": -0.13, "a": -0.076, "c": 0.236}, "volume_above_measured_percent": -1.3, "magnetic_order": "none"}], "meta-GGAs": [{"method": "LAK", "program": "VASP 6.6.1", "notes": ["The ground state's runs didn't search the filling of the open d or f shell, so a state of lower energy, perhaps with a gap, may have been missed."], "values": {"volume": 10.61, "a": 5.162, "c": 13.794}, "minus_measured": {"volume": 0.17, "a": 0.013, "c": 0.152}, "volume_above_measured_percent": 1.6, "magnetic_order": "antiferromagnetic, undecided"}, {"method": "MS2", "program": "VASP 6.6.1", "values": {"volume": 10.31, "a": 5.1, "c": 13.724}, "minus_measured": {"volume": -0.13, "a": -0.049, "c": 0.082}, "volume_above_measured_percent": -1.3, "magnetic_order": "none"}, {"method": "revTPSS", "program": "VASP 6.6.1", "values": {"volume": 10.37, "a": 5.088, "c": 13.879}, "minus_measured": {"volume": -0.07, "a": -0.061, "c": 0.237}, "volume_above_measured_percent": -0.7, "magnetic_order": "none"}, {"method": "r²SCAN", "program": "our DFT code", "values": {"volume": 10.31, "a": 5.097, "c": 13.752}, "minus_measured": {"volume": -0.13, "a": -0.052, "c": 0.11}, "volume_above_measured_percent": -1.2, "magnetic_order": "none", "vCPU_hours": 0.43, "longest_run": "Our DFT code, r²SCAN relaxation (10 atoms, 432 k-points, 5 steps): 25 s on 16 vCPUs (AMD EPYC)"}, {"method": "r²SCAN", "program": "VASP 6.6.1", "values": {"volume": 10.31, "a": 5.097, "c": 13.745}, "minus_measured": {"volume": -0.13, "a": -0.052, "c": 0.103}, "volume_above_measured_percent": -1.3, "magnetic_order": "none"}, {"method": "r²SCAN", "program": "ABINIT 10.8.3", "values": {"volume": 10.36, "a": 5.102, "c": 13.787}, "minus_measured": {"volume": -0.08, "a": -0.047, "c": 0.145}, "volume_above_measured_percent": -0.8, "magnetic_order": "none"}, {"method": "r²SCAN+D3", "program": "our DFT code", "values": {"volume": 10.21, "a": 5.081, "c": 13.707}, "minus_measured": {"volume": -0.23, "a": -0.068, "c": 0.065}, "volume_above_measured_percent": -2.2, "magnetic_order": "none", "vCPU_hours": 0.41, "longest_run": "Our DFT code, r²SCAN+D3 relaxation (10 atoms, 432 k-points, 5 steps): 25 s on 16 vCPUs (AMD EPYC)"}, {"method": "r²SCAN+D4", "program": "our DFT code", "values": {"volume": 10.24, "a": 5.084, "c": 13.724}, "minus_measured": {"volume": -0.2, "a": -0.065, "c": 0.082}, "volume_above_measured_percent": -1.9, "magnetic_order": "none", "vCPU_hours": 0.47, "longest_run": "Our DFT code, r²SCAN+D4 single point (10 atoms, 6×6×6 k-mesh, spin-polarised, light settings): 38 s on 4 vCPUs (AMD EPYC)"}, {"method": "r²SCAN+rVV10", "program": "our DFT code", "values": {"volume": 10.25, "a": 5.085, "c": 13.723}, "minus_measured": {"volume": -0.19, "a": -0.064, "c": 0.081}, "volume_above_measured_percent": -1.9, "magnetic_order": "none", "vCPU_hours": 0.51, "longest_run": "Our DFT code, r²SCAN+rVV10 single point (10 atoms, 6×6×6 k-mesh, spin-polarised, light settings): 32 s on 4 vCPUs (AMD EPYC)"}, {"method": "SCAN", "program": "VASP 6.6.1", "values": {"volume": 10.26, "a": 5.09, "c": 13.715}, "minus_measured": {"volume": -0.18, "a": -0.059, "c": 0.073}, "volume_above_measured_percent": -1.8, "magnetic_order": "none"}], "functionals with a Hubbard U": [{"method": "r²SCAN+U", "program": "our DFT code", "values": {"volume": 10.84}, "minus_measured": {"volume": 0.4}, "volume_above_measured_percent": 3.8, "magnetic_order": "antiferromagnetic, undecided", "vCPU_hours": 19, "longest_run": "Our DFT code, r²SCAN+U relaxation (20 atoms, 98 k-points, spin-polarised, 18 steps): 11 min on 16 vCPUs (AMD EPYC)", "notes_on_the_results": {"notes": ["Its relaxed structure has space group C2/c, to within 0.1 Å."]}}], "hybrid functionals": [{"method": "B3LYP", "program": "our DFT code", "values": {"volume": 10.77, "a": 5.225, "c": 13.661}, "minus_measured": {"volume": 0.33, "a": 0.076, "c": 0.019}, "volume_above_measured_percent": 3.1, "magnetic_order": "antiferromagnetic", "vCPU_hours": 47, "longest_run": "Our DFT code, B3LYP relaxation (20 atoms, 64 k-points, spin-polarised, 7 steps): 79 min on 16 vCPUs (Intel Xeon)"}, {"method": "HSE06", "program": "our DFT code", "values": {"volume": 10.53, "a": 5.191, "c": 13.539}, "minus_measured": {"volume": 0.09, "a": 0.042, "c": -0.103}, "volume_above_measured_percent": 0.9, "magnetic_order": "antiferromagnetic", "vCPU_hours": 27, "longest_run": "Our DFT code, HSE06 relaxation (20 atoms, 64 k-points, spin-polarised, 7 steps): 30 min on 16 vCPUs (AMD EPYC)"}, {"method": "HSE06+D3", "program": "our DFT code", "values": {"volume": 10.24, "a": 5.145, "c": 13.4}, "minus_measured": {"volume": -0.2, "a": -0.004, "c": -0.242}, "volume_above_measured_percent": -1.9, "magnetic_order": "antiferromagnetic", "vCPU_hours": 21, "longest_run": "Our DFT code, HSE06+D3 relaxation (20 atoms, 64 k-points, spin-polarised, 8 steps): 34 min on 16 vCPUs (AMD EPYC)"}, {"method": "HSEsol", "program": "our DFT code", "values": {"volume": 10.22, "a": 5.135, "c": 13.427}, "minus_measured": {"volume": -0.22, "a": -0.014, "c": -0.215}, "volume_above_measured_percent": -2.1, "magnetic_order": "antiferromagnetic", "vCPU_hours": 18, "longest_run": "Our DFT code, HSEsol relaxation (20 atoms, 64 k-points, spin-polarised, 6 steps): 21 min on 16 vCPUs (AMD EPYC)"}, {"method": "PBE0", "program": "our DFT code", "values": {"volume": 10.54, "a": 5.194, "c": 13.529}, "minus_measured": {"volume": 0.1, "a": 0.045, "c": -0.113}, "volume_above_measured_percent": 0.9, "magnetic_order": "antiferromagnetic", "vCPU_hours": 29, "longest_run": "Our DFT code, PBE0 relaxation (20 atoms, 64 k-points, spin-polarised, 6 steps): 41 min on 16 vCPUs (AMD EPYC)"}, {"method": "r²SCAN0", "program": "our DFT code", "values": {"volume": 10.59, "a": 5.189, "c": 13.62}, "minus_measured": {"volume": 0.15, "a": 0.04, "c": -0.022}, "volume_above_measured_percent": 1.4, "magnetic_order": "antiferromagnetic", "vCPU_hours": 46, "longest_run": "Our DFT code, r²SCAN0 relaxation (20 atoms, 64 k-points, spin-polarised, 12 steps): 96 min on 16 vCPUs (AMD EPYC)"}, {"method": "r²SCANh", "program": "our DFT code", "values": {"volume": 10.4, "a": 5.157, "c": 13.546}, "minus_measured": {"volume": -0.04, "a": 0.008, "c": -0.096}, "volume_above_measured_percent": -0.4, "magnetic_order": "antiferromagnetic", "vCPU_hours": 24, "longest_run": "Our DFT code, r²SCANh relaxation (20 atoms, 64 k-points, spin-polarised, 6 steps): 22 min on 16 vCPUs (AMD EPYC)"}]}, "without_a_value": [{"methods": ["r²SCAN-L in VASP"], "why": "Our set-up doesn't run it."}, {"methods": ["OFR2 in VASP"], "why": "Our set-up doesn't run it."}]}